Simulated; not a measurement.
{"formula": "Sc5Sn3", "space_group": "P6_3/mcm", "property": "cell", "units": {"volume": "Å³ per atom", "a": "Å", "c": "Å"}, "notes": ["The measured volume is a single paper's, mostly at room temperature, and other papers' can differ from it by 1 or 2%.", "A calculated cell leaves out zero-point and thermal expansion, unless its method names them.", "The starting structure is a measured one from the Crystallography Open Database, with 16 atoms in the primitive cell.", "Each ground state has the lowest of a few collinear magnetic orders, which needn't be the real crystal's.", "A method without structure_from relaxed the crystal itself. Its time sums all of its runs on this crystal, with any search of magnetic orders. A method with structure_from starts from that ground state, whose runs its time leaves out, and so does one with relaxed_again_from, which then relaxes the crystal by its own method. Runs on elements and free atoms, which many crystals share, are mostly left out too. Machines differ, so like runs' times can differ severalfold. K-points are counted before symmetry."], "measured": [{"quantity": "volume", "value": 22.85, "conditions": "at an unlisted temperature", "source": "Derkach et al., Zeitschrift für Kristallographie - New Crystal Structures 212, 290, 1997; COD 8104090"}, {"quantity": "a", "value": 8.35, "conditions": "at an unlisted temperature", "source": "Derkach et al., Zeitschrift für Kristallographie - New Crystal Structures 212, 290, 1997; COD 8104090"}, {"quantity": "c", "value": 6.055, "conditions": "at an unlisted temperature", "source": "Derkach et al., Zeitschrift für Kristallographie - New Crystal Structures 212, 290, 1997; COD 8104090"}], "calculated": {"learned potentials": [{"method": "MACE-MPA-0 (a learned potential that was trained on PBE), at its own relaxed structure and not DFT's", "program": "UPET 0.3.1; MACE 0.3.16; ASE 3.30", "calculation": "a look by learned potentials", "values": {"volume": 23.65}, "minus_measured": {"volume": 0.8}, "vCPU_hours": 0.29, "longest_run": "The learned potentials MACE-MPA-0, PET-MAD, PET-OMat and PET-OMATPES, relaxation in each (36 atoms): 40 s on 4 vCPUs (AMD EPYC)", "time_is_shared_with": ["PET-MAD", "PET-OMATPES", "PET-OMat"]}, {"method": "PET-MAD (a learned potential that was trained on r²SCAN), at its own relaxed structure and not DFT's", "program": "UPET 0.3.1; MACE 0.3.16; ASE 3.30", "calculation": "a look by learned potentials", "values": {"volume": 23.46}, "minus_measured": {"volume": 0.61}, "vCPU_hours": 0.29, "longest_run": "The learned potentials MACE-MPA-0, PET-MAD, PET-OMat and PET-OMATPES, relaxation in each (36 atoms): 40 s on 4 vCPUs (AMD EPYC)", "time_is_shared_with": ["PET-OMATPES", "PET-OMat", "MACE-MPA-0"]}, {"method": "PET-OMat (a learned potential that was trained on PBE), at its own relaxed structure and not DFT's", "program": "UPET 0.3.1; MACE 0.3.16; ASE 3.30", "calculation": "a look by learned potentials", "values": {"volume": 23.57}, "minus_measured": {"volume": 0.72}, "vCPU_hours": 0.29, "longest_run": "The learned potentials MACE-MPA-0, PET-MAD, PET-OMat and PET-OMATPES, relaxation in each (36 atoms): 40 s on 4 vCPUs (AMD EPYC)", "time_is_shared_with": ["PET-MAD", "PET-OMATPES", "MACE-MPA-0"]}, {"method": "PET-OMATPES (a learned potential that was trained on r²SCAN), at its own relaxed structure and not DFT's", "program": "UPET 0.3.1; MACE 0.3.16; ASE 3.30", "calculation": "a look by learned potentials", "values": {"volume": 23.49}, "minus_measured": {"volume": 0.64}, "vCPU_hours": 0.29, "longest_run": "The learned potentials MACE-MPA-0, PET-MAD, PET-OMat and PET-OMATPES, relaxation in each (36 atoms): 40 s on 4 vCPUs (AMD EPYC)", "time_is_shared_with": ["PET-MAD", "PET-OMat", "MACE-MPA-0"]}], "the local density approximation": [{"method": "LDA", "program": "our DFT code", "values": {"volume": 21.93, "a": 8.26, "c": 5.938}, "minus_measured": {"volume": -0.92, "a": -0.09, "c": -0.117}, "volume_above_measured_percent": -4.0, "magnetic_order": "none", "vCPU_hours": 0.17, "longest_run": "Our DFT code, LDA single point (16 atoms, 324 k-points): 23 s on 4 vCPUs (Intel Xeon)"}], "GGAs": [{"method": "AM05", "program": "VASP 6.6.1", "values": {"volume": 22.69, "a": 8.355, "c": 6.005}, "minus_measured": {"volume": -0.16, "a": 0.005, "c": -0.05}, "volume_above_measured_percent": -0.7, "magnetic_order": "none"}, {"method": "BLYP", "program": "our DFT code", "values": {"volume": 24.46, "a": 8.53, "c": 6.212}, "minus_measured": {"volume": 1.61, "a": 0.18, "c": 0.157}, "volume_above_measured_percent": 7.1, "magnetic_order": "none", "vCPU_hours": 0.52, "longest_run": "Our DFT code, BLYP single point (16 atoms, 96 k-points, spin-polarised, light settings): 53 s on 4 vCPUs (Intel Xeon)"}, {"method": "PBE", "program": "VASP 6.6.1", "values": {"volume": 23.58, "a": 8.451, "c": 6.101}, "minus_measured": {"volume": 0.73, "a": 0.101, "c": 0.046}, "volume_above_measured_percent": 3.2, "magnetic_order": "none"}, {"method": "PBE", "program": "our DFT code", "values": {"volume": 23.58, "a": 8.454, "c": 6.096}, "minus_measured": {"volume": 0.73, "a": 0.104, "c": 0.041}, "volume_above_measured_percent": 3.2, "magnetic_order": "none", "vCPU_hours": 0.74, "longest_run": "Our DFT code, PBE single point (16 atoms, 150 k-points, spin-polarised, light settings): 43 s on 4 vCPUs (Intel Xeon)"}, {"method": "PBEsol", "program": "our DFT code", "values": {"volume": 22.68, "a": 8.35, "c": 6.009}, "minus_measured": {"volume": -0.17, "a": 0.0, "c": -0.046}, "volume_above_measured_percent": -0.8, "magnetic_order": "none", "vCPU_hours": 0.55, "longest_run": "Our DFT code, PBEsol single point (16 atoms, 150 k-points, spin-polarised, light settings): 50 s on 4 vCPUs (Intel Xeon)"}, {"method": "PBEsol", "program": "VASP 6.6.1", "values": {"volume": 22.66, "a": 8.347, "c": 6.007}, "minus_measured": {"volume": -0.19, "a": -0.003, "c": -0.048}, "volume_above_measured_percent": -0.8, "magnetic_order": "none"}, {"method": "revPBE", "program": "our DFT code", "values": {"volume": 24.1, "a": 8.51, "c": 6.147}, "minus_measured": {"volume": 1.25, "a": 0.16, "c": 0.092}, "volume_above_measured_percent": 5.5, "magnetic_order": "none", "vCPU_hours": 0.58, "longest_run": "Our DFT code, revPBE single point (16 atoms, 96 k-points, spin-polarised, light settings): 60 s on 4 vCPUs (Intel Xeon)"}, {"method": "RPBE", "program": "our DFT code", "values": {"volume": 24.29, "a": 8.533, "c": 6.164}, "minus_measured": {"volume": 1.44, "a": 0.183, "c": 0.109}, "volume_above_measured_percent": 6.3, "magnetic_order": "none", "vCPU_hours": 0.65, "longest_run": "Our DFT code, RPBE single point (16 atoms, 96 k-points, spin-polarised, light settings): 61 s on 4 vCPUs (Intel Xeon)"}], "GGAs with dispersion forces": [{"method": "BEEF-vdW", "program": "VASP 6.6.1", "values": {"volume": 23.64, "a": 8.468, "c": 6.091}, "minus_measured": {"volume": 0.79, "a": 0.118, "c": 0.036}, "volume_above_measured_percent": 3.5, "magnetic_order": "none"}, {"method": "optB86b-vdW", "program": "VASP 6.6.1", "values": {"volume": 22.97, "a": 8.384, "c": 6.038}, "minus_measured": {"volume": 0.12, "a": 0.034, "c": -0.017}, "volume_above_measured_percent": 0.5, "magnetic_order": "none"}, {"method": "optB88-vdW", "program": "VASP 6.6.1", "values": {"volume": 23.25, "a": 8.41, "c": 6.073}, "minus_measured": {"volume": 0.4, "a": 0.06, "c": 0.018}, "volume_above_measured_percent": 1.7, "magnetic_order": "none"}, {"method": "PBE+D3", "program": "our DFT code", "values": {"volume": 22.64, "a": 8.355, "c": 5.992}, "minus_measured": {"volume": -0.21, "a": 0.005, "c": -0.063}, "volume_above_measured_percent": -0.9, "magnetic_order": "none", "vCPU_hours": 0.57, "longest_run": "Our DFT code, PBE+D3 single point (32 atoms, 108 k-points, spin-polarised, light settings): 36 s on 16 vCPUs (AMD EPYC)"}, {"method": "rev-vdW-DF2", "program": "VASP 6.6.1", "values": {"volume": 23.04, "a": 8.391, "c": 6.046}, "minus_measured": {"volume": 0.19, "a": 0.041, "c": -0.009}, "volume_above_measured_percent": 0.8, "magnetic_order": "none"}, {"method": "revPBE+D3", "program": "our DFT code", "values": {"volume": 22.32, "a": 8.324, "c": 5.952}, "minus_measured": {"volume": -0.53, "a": -0.026, "c": -0.103}, "volume_above_measured_percent": -2.3, "magnetic_order": "none", "vCPU_hours": 0.61, "longest_run": "Our DFT code, revPBE+D3 single point (32 atoms, 108 k-points, spin-polarised, light settings): 39 s on 16 vCPUs (Intel Xeon)"}, {"method": "rVV10", "program": "VASP 6.6.1", "values": {"volume": 23.68, "a": 8.471, "c": 6.098}, "minus_measured": {"volume": 0.83, "a": 0.121, "c": 0.043}, "volume_above_measured_percent": 3.6, "magnetic_order": "none"}, {"method": "vdW-DF-cx", "program": "VASP 6.6.1", "values": {"volume": 22.75, "a": 8.36, "c": 6.015}, "minus_measured": {"volume": -0.1, "a": 0.01, "c": -0.04}, "volume_above_measured_percent": -0.4, "magnetic_order": "none"}, {"method": "vdW-DF2", "program": "VASP 6.6.1", "values": {"volume": 24.77, "a": 8.579, "c": 6.218}, "minus_measured": {"volume": 1.92, "a": 0.229, "c": 0.163}, "volume_above_measured_percent": 8.4, "magnetic_order": "none"}, {"method": "vdW-DF3-opt2", "program": "VASP 6.6.1", "values": {"volume": 22.93, "a": 8.379, "c": 6.035}, "minus_measured": {"volume": 0.08, "a": 0.029, "c": -0.02}, "volume_above_measured_percent": 0.4, "magnetic_order": "none"}], "meta-GGAs": [{"method": "LAK", "program": "VASP 6.6.1", "values": {"volume": 24.08, "a": 8.514, "c": 6.137}, "minus_measured": {"volume": 1.23, "a": 0.164, "c": 0.082}, "volume_above_measured_percent": 5.4, "magnetic_order": "none"}, {"method": "r²SCAN", "program": "our DFT code", "values": {"volume": 23.41, "a": 8.424, "c": 6.094}, "minus_measured": {"volume": 0.56, "a": 0.074, "c": 0.039}, "volume_above_measured_percent": 2.4, "magnetic_order": "none", "vCPU_hours": 1.5, "longest_run": "Our DFT code, r²SCAN single point (16 atoms, 150 k-points, spin-polarised, light settings): 85 s on 4 vCPUs (Intel Xeon)"}, {"method": "r²SCAN", "program": "VASP 6.6.1", "values": {"volume": 23.42, "a": 8.425, "c": 6.096}, "minus_measured": {"volume": 0.57, "a": 0.075, "c": 0.041}, "volume_above_measured_percent": 2.5, "magnetic_order": "ferromagnetic, undecided"}, {"method": "r²SCAN+D3", "program": "our DFT code", "values": {"volume": 22.98, "a": 8.379, "c": 6.047}, "minus_measured": {"volume": 0.13, "a": 0.029, "c": -0.008}, "volume_above_measured_percent": 0.6, "magnetic_order": "none", "vCPU_hours": 1.0, "longest_run": "Our DFT code, r²SCAN+D3 single point (16 atoms, 150 k-points, spin-polarised, light settings): 74 s on 4 vCPUs (Intel Xeon)"}, {"method": "r²SCAN+D4", "program": "our DFT code", "values": {"volume": 23.18, "a": 8.4, "c": 6.069}, "minus_measured": {"volume": 0.33, "a": 0.05, "c": 0.014}, "volume_above_measured_percent": 1.4, "magnetic_order": "none", "vCPU_hours": 1.5, "longest_run": "Our DFT code, r²SCAN+D4 single point (16 atoms, 150 k-points, spin-polarised, light settings): 2.7 min on 16 vCPUs (Intel Xeon)"}, {"method": "r²SCAN+rVV10", "program": "our DFT code", "values": {"volume": 23.17, "a": 8.4, "c": 6.066}, "minus_measured": {"volume": 0.32, "a": 0.05, "c": 0.011}, "volume_above_measured_percent": 1.4, "magnetic_order": "none", "vCPU_hours": 1.9, "longest_run": "Our DFT code, r²SCAN+rVV10 single point (16 atoms, 150 k-points, spin-polarised, light settings): 2.6 min on 16 vCPUs (Intel Xeon)"}], "hybrid functionals": [{"method": "B3LYP", "program": "our DFT code", "values": {"volume": 23.86, "a": 8.456, "c": 6.165}, "minus_measured": {"volume": 1.01, "a": 0.106, "c": 0.11}, "volume_above_measured_percent": 4.4, "magnetic_order": "none", "vCPU_hours": 3.3, "longest_run": "Our DFT code, B3LYP relaxation (16 atoms, 36 k-points, 4 steps): 7.0 min on 16 vCPUs (AMD EPYC)"}, {"method": "HSE06", "program": "our DFT code", "values": {"volume": 23.3, "a": 8.409, "c": 6.087}, "minus_measured": {"volume": 0.45, "a": 0.059, "c": 0.032}, "volume_above_measured_percent": 2.0, "magnetic_order": "none", "vCPU_hours": 2.6, "longest_run": "Our DFT code, HSE06 relaxation (16 atoms, 36 k-points, 4 steps): 4.0 min on 16 vCPUs (AMD EPYC)"}, {"method": "HSE06", "program": "VASP 6.6.1", "values": {"volume": 23.3, "a": 8.405, "c": 6.094}, "minus_measured": {"volume": 0.45, "a": 0.055, "c": 0.039}, "volume_above_measured_percent": 2.0, "magnetic_order": "ferromagnetic, undecided"}, {"method": "HSE06+D3", "program": "our DFT code", "values": {"volume": 22.06, "a": 8.28, "c": 5.944}, "minus_measured": {"volume": -0.79, "a": -0.07, "c": -0.111}, "volume_above_measured_percent": -3.5, "magnetic_order": "none", "vCPU_hours": 3.5, "longest_run": "Our DFT code, HSE06+D3 relaxation (16 atoms, 36 k-points, 5 steps): 6.0 min on 16 vCPUs (AMD EPYC)"}, {"method": "HSEsol", "program": "our DFT code", "values": {"volume": 22.67, "a": 8.338, "c": 6.025}, "minus_measured": {"volume": -0.18, "a": -0.012, "c": -0.03}, "volume_above_measured_percent": -0.8, "magnetic_order": "none", "vCPU_hours": 2.5, "longest_run": "Our DFT code, HSEsol relaxation (16 atoms, 36 k-points, 5 steps): 4.1 min on 16 vCPUs (AMD EPYC)"}, {"method": "PBE0", "program": "our DFT code", "values": {"volume": 23.23, "a": 8.4, "c": 6.082}, "minus_measured": {"volume": 0.38, "a": 0.05, "c": 0.027}, "volume_above_measured_percent": 1.7, "magnetic_order": "none", "vCPU_hours": 3.1, "longest_run": "Our DFT code, PBE0 relaxation (16 atoms, 36 k-points, 4 steps): 6.2 min on 16 vCPUs (AMD EPYC)"}, {"method": "r²SCAN0", "program": "our DFT code", "values": {"volume": 23.19, "a": 8.389, "c": 6.088}, "minus_measured": {"volume": 0.34, "a": 0.039, "c": 0.033}, "volume_above_measured_percent": 1.5, "magnetic_order": "none", "vCPU_hours": 2.4, "longest_run": "Our DFT code, r²SCAN0 relaxation (16 atoms, 36 k-points, 4 steps): 3.6 min on 16 vCPUs (AMD EPYC)"}, {"method": "r²SCANh", "program": "our DFT code", "values": {"volume": 23.31, "a": 8.407, "c": 6.093}, "minus_measured": {"volume": 0.46, "a": 0.057, "c": 0.038}, "volume_above_measured_percent": 2.0, "magnetic_order": "none", "vCPU_hours": 4.2, "longest_run": "Our DFT code, r²SCANh relaxation (16 atoms, 36 k-points, 4 steps): 11 min on 16 vCPUs (Intel Xeon)"}]}, "without_a_value": [{"methods": ["r²SCAN in ABINIT"], "why": "It gave no result. Our own script stopped ABINIT's run of band energies, because its log had been silent for 30 minutes. But ABINIT logs only the first k-point of such a run, so it was probably still working. That is listed as an error, though the stop was ours."}, {"methods": ["SCAN in VASP"], "why": "It gave no result. The electrons did not reach self-consistency."}, {"methods": ["revTPSS in VASP"], "why": "Our set-up doesn't run it."}, {"methods": ["MS2 in VASP"], "why": "It gave no result. The electrons settled in another state when the bands were calculated."}, {"methods": ["r²SCAN-L in VASP"], "why": "Our set-up doesn't run it."}, {"methods": ["OFR2 in VASP"], "why": "Our set-up doesn't run it."}]}